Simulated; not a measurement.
{"formula": "BaSm2ZnO5", "space_group": "Pnma", "property": "cell", "units": {"volume": "Å³ per atom", "a": "Å", "b": "Å", "c": "Å"}, "notes": ["The measured volume is a single paper's, mostly at room temperature, and other papers' can differ from it by 1 or 2%.", "A calculated cell leaves out zero-point and thermal expansion, unless its method names them.", "The starting structure is a measured one from the Crystallography Open Database, with 36 atoms in the primitive cell.", "Our PAW files hold the 4f electrons of Sm in the core, as those of a trivalent ion, so its 4f moments and levels are left out unless a method treats that shell by name.", "A method without structure_from relaxed the crystal itself. Its time sums all of its runs on this crystal, with any search of magnetic orders. A method with structure_from starts from that ground state, whose runs its time leaves out, and so does one with relaxed_again_from, which then relaxes the crystal by its own method. Runs on elements and free atoms, which many crystals share, are mostly left out too. Machines differ, so like runs' times can differ severalfold. K-points are counted before symmetry."], "measured": [{"quantity": "volume", "value": 14.64, "conditions": "at an unlisted temperature", "source": "Kaduk et al., Journal of Research of the National Institute of Standards and Technology, 1999; COD 1521347"}, {"quantity": "a", "value": 12.588, "conditions": "at an unlisted temperature", "source": "Kaduk et al., Journal of Research of the National Institute of Standards and Technology, 1999; COD 1521347"}, {"quantity": "b", "value": 5.812, "conditions": "at an unlisted temperature", "source": "Kaduk et al., Journal of Research of the National Institute of Standards and Technology, 1999; COD 1521347"}, {"quantity": "c", "value": 7.204, "conditions": "at an unlisted temperature", "source": "Kaduk et al., Journal of Research of the National Institute of Standards and Technology, 1999; COD 1521347"}], "calculated": {"the local density approximation": [{"method": "LDA", "program": "dft", "values": {"volume": 13.88, "a": 12.352, "b": 5.715, "c": 7.08}, "minus_measured": {"volume": -0.76, "a": -0.236, "b": -0.097, "c": -0.124}, "volume_above_measured_percent": -5.2, "vCPU_hours": 0.37, "longest_run": "LDA relaxation (36 atoms, 16 k-points, 8 steps): 97 s on 4 vCPUs (AMD EPYC)"}], "GGAs": [{"method": "BLYP", "program": "dft", "values": {"volume": 15.54, "a": 12.808, "b": 5.916, "c": 7.382}, "minus_measured": {"volume": 0.9, "a": 0.22, "b": 0.104, "c": 0.178}, "volume_above_measured_percent": 6.1, "vCPU_hours": 0.37, "longest_run": "BLYP relaxation (36 atoms, 16 k-points, 7 steps): 1.7 min on 4 vCPUs (AMD EPYC)"}, {"method": "PBE", "program": "dft", "values": {"volume": 14.95, "a": 12.648, "b": 5.847, "c": 7.278}, "minus_measured": {"volume": 0.31, "a": 0.06, "b": 0.035, "c": 0.074}, "volume_above_measured_percent": 2.1, "vCPU_hours": 0.4, "longest_run": "PBE relaxation (36 atoms, 16 k-points, 7 steps): 1.9 min on 4 vCPUs (AMD EPYC)"}, {"method": "PBEsol", "program": "dft", "values": {"volume": 14.31, "a": 12.475, "b": 5.769, "c": 7.16}, "minus_measured": {"volume": -0.33, "a": -0.113, "b": -0.043, "c": -0.044}, "volume_above_measured_percent": -2.2, "vCPU_hours": 0.34, "longest_run": "PBEsol relaxation (36 atoms, 16 k-points, 7 steps): 95 s on 4 vCPUs (AMD EPYC)"}, {"method": "revPBE", "program": "dft", "values": {"volume": 15.29, "a": 12.738, "b": 5.887, "c": 7.34}, "minus_measured": {"volume": 0.65, "a": 0.15, "b": 0.075, "c": 0.136}, "volume_above_measured_percent": 4.4, "vCPU_hours": 0.35, "longest_run": "revPBE relaxation (36 atoms, 16 k-points, 7 steps): 98 s on 4 vCPUs (AMD EPYC)"}, {"method": "RPBE", "program": "dft", "values": {"volume": 15.42, "a": 12.771, "b": 5.902, "c": 7.364}, "minus_measured": {"volume": 0.78, "a": 0.183, "b": 0.09, "c": 0.16}, "volume_above_measured_percent": 5.3, "vCPU_hours": 0.36, "longest_run": "RPBE relaxation (36 atoms, 16 k-points, 7 steps): 99 s on 4 vCPUs (AMD EPYC)"}], "GGAs with dispersion forces": [{"method": "PBE+D3", "program": "dft", "values": {"volume": 14.61, "a": 12.558, "b": 5.809, "c": 7.211}, "minus_measured": {"volume": -0.03, "a": -0.03, "b": -0.003, "c": 0.007}, "volume_above_measured_percent": -0.2, "vCPU_hours": 0.4, "longest_run": "PBE+D3 relaxation (36 atoms, 16 k-points, 8 steps): 1.9 min on 4 vCPUs (AMD EPYC)"}, {"method": "revPBE+D3", "program": "dft", "values": {"volume": 14.65, "a": 12.566, "b": 5.816, "c": 7.215}, "minus_measured": {"volume": 0.01, "a": -0.022, "b": 0.004, "c": 0.011}, "volume_above_measured_percent": 0.1, "vCPU_hours": 0.4, "longest_run": "revPBE+D3 relaxation (36 atoms, 16 k-points, 8 steps): 1.7 min on 4 vCPUs (AMD EPYC)"}], "meta-GGAs": [{"method": "r²SCAN", "program": "dft", "values": {"volume": 14.59, "a": 12.556, "b": 5.808, "c": 7.204}, "minus_measured": {"volume": -0.05, "a": -0.032, "b": -0.004, "c": 0.0}, "volume_above_measured_percent": -0.3, "vCPU_hours": 0.41, "longest_run": "r²SCAN single point (36 atoms, 16 k-points, spin-polarised): 28 s on 4 vCPUs (AMD EPYC)"}, {"method": "r²SCAN+D3", "program": "dft", "values": {"volume": 14.44, "a": 12.515, "b": 5.79, "c": 7.175}, "minus_measured": {"volume": -0.2, "a": -0.073, "b": -0.022, "c": -0.029}, "volume_above_measured_percent": -1.3, "vCPU_hours": 0.36, "longest_run": "r²SCAN+D3 single point (36 atoms, 16 k-points, spin-polarised): 28 s on 4 vCPUs (AMD EPYC)"}, {"method": "r²SCAN+D4", "program": "dft", "values": {"volume": 14.49, "a": 12.527, "b": 5.795, "c": 7.185}, "minus_measured": {"volume": -0.15, "a": -0.061, "b": -0.017, "c": -0.019}, "volume_above_measured_percent": -1.0, "vCPU_hours": 0.34, "longest_run": "r²SCAN+D4 single point (36 atoms, 16 k-points, spin-polarised): 32 s on 4 vCPUs (AMD EPYC)"}, {"method": "r²SCAN+rVV10", "program": "dft", "values": {"volume": 14.43, "a": 12.512, "b": 5.789, "c": 7.17}, "minus_measured": {"volume": -0.21, "a": -0.076, "b": -0.023, "c": -0.034}, "volume_above_measured_percent": -1.5, "vCPU_hours": 0.44, "longest_run": "r²SCAN+rVV10 single point with band energies (36 atoms, 16 k-points, bands at 58 k-points): 26 s on 16 vCPUs (AMD EPYC)"}], "hybrid functionals": [{"method": "B3LYP", "program": "dft", "values": {"volume": 15.1, "a": 12.687, "b": 5.86, "c": 7.309}, "minus_measured": {"volume": 0.46, "a": 0.099, "b": 0.048, "c": 0.105}, "volume_above_measured_percent": 3.1, "vCPU_hours": 3.9, "longest_run": "B3LYP relaxation (36 atoms, 8 k-points, 8 steps): 9.3 min on 16 vCPUs (AMD EPYC)"}, {"method": "HSE06", "program": "dft", "values": {"volume": 14.58, "a": 12.546, "b": 5.798, "c": 7.217}, "minus_measured": {"volume": -0.06, "a": -0.042, "b": -0.014, "c": 0.013}, "volume_above_measured_percent": -0.4, "vCPU_hours": 3.1, "longest_run": "HSE06 relaxation (36 atoms, 8 k-points, 6 steps): 6.3 min on 16 vCPUs (AMD EPYC)"}, {"method": "HSE06+D3", "program": "dft", "values": {"volume": 14.13, "a": 12.424, "b": 5.746, "c": 7.128}, "minus_measured": {"volume": -0.51, "a": -0.164, "b": -0.066, "c": -0.076}, "volume_above_measured_percent": -3.5, "vCPU_hours": 3.2, "longest_run": "HSE06+D3 relaxation (36 atoms, 8 k-points, 6 steps): 6.5 min on 16 vCPUs (AMD EPYC)"}, {"method": "HSEsol", "program": "dft", "values": {"volume": 14.17, "a": 12.433, "b": 5.746, "c": 7.139}, "minus_measured": {"volume": -0.47, "a": -0.155, "b": -0.066, "c": -0.065}, "volume_above_measured_percent": -3.2, "vCPU_hours": 3.9, "longest_run": "HSEsol relaxation (36 atoms, 8 k-points, 7 steps): 9.2 min on 16 vCPUs (AMD EPYC)"}, {"method": "PBE0", "program": "dft", "values": {"volume": 14.58, "a": 12.548, "b": 5.798, "c": 7.216}, "minus_measured": {"volume": -0.06, "a": -0.04, "b": -0.014, "c": 0.012}, "volume_above_measured_percent": -0.4, "vCPU_hours": 3.3, "longest_run": "PBE0 relaxation (36 atoms, 8 k-points, 6 steps): 7.0 min on 16 vCPUs (AMD EPYC)"}, {"method": "r²SCAN0", "program": "dft", "values": {"volume": 14.43, "a": 12.509, "b": 5.782, "c": 7.182}, "minus_measured": {"volume": -0.21, "a": -0.079, "b": -0.03, "c": -0.022}, "volume_above_measured_percent": -1.4, "vCPU_hours": 3.7, "longest_run": "r²SCAN0 relaxation (36 atoms, 8 k-points, 6 steps): 8.2 min on 16 vCPUs (AMD EPYC)"}, {"method": "r²SCANh", "program": "dft", "values": {"volume": 14.53, "a": 12.537, "b": 5.797, "c": 7.196}, "minus_measured": {"volume": -0.11, "a": -0.051, "b": -0.015, "c": -0.008}, "volume_above_measured_percent": -0.8, "vCPU_hours": 3.3, "longest_run": "r²SCANh relaxation (36 atoms, 8 k-points, 6 steps): 6.2 min on 16 vCPUs (AMD EPYC)"}]}}